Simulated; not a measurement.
{"formula": "Eu2O2(SO4)", "space_group": "C2/c", "property": "cell", "units": {"volume": "Å³ per atom", "a": "Å", "b": "Å", "c": "Å", "β": "degrees"}, "notes": ["The measured volume is a single paper's, mostly at room temperature, and other papers' can differ from it by 1 or 2%.", "A calculated cell leaves out zero-point and thermal expansion, unless its method names them.", "The starting structure is a measured one from the Crystallography Open Database, with 18 atoms in the primitive cell.", "Each ground state has the lowest of a few collinear magnetic orders, which needn't be the real crystal's.", "The measured cell has been carried to the calculated one's setting, which needn't be its paper's.", "A method without structure_from relaxed the crystal itself. Its time sums all of its runs on this crystal, with any search of magnetic orders. A method with structure_from starts from that ground state, whose runs its time leaves out, and so does one with relaxed_again_from, which then relaxes the crystal by its own method. Runs on elements and free atoms, which many crystals share, are mostly left out too. Machines differ, so like runs' times can differ severalfold. K-points are counted before symmetry."], "notes_on_several_methods": [{"methods": ["LDA", "AM05", "BLYP", "PBE", "PBEsol", "revPBE", "RPBE", "BEEF-vdW", "optB86b-vdW", "optB88-vdW", "PBE+D3", "rev-vdW-DF2", "revPBE+D3", "rVV10", "vdW-DF-cx", "vdW-DF2", "vdW-DF3-opt2", "LAK", "r²SCAN", "r²SCAN+D3", "r²SCAN+D4", "r²SCAN+rVV10"], "note": "The ground state's runs didn't search the filling of the open d or f shell, so a state of lower energy, perhaps with a gap, may have been missed."}, {"methods": ["r²SCAN", "r²SCAN+D3", "r²SCAN+D4", "r²SCAN+rVV10"], "note": "r²SCAN can make the volume of a compound of divalent Eu 5% too small. It also binds trivalent Eu too weakly, by about 0.6 eV for each Eu atom beyond its usual error, in our test against measurement."}], "measured": [{"quantity": "volume", "value": 12.36, "conditions": "at an unlisted temperature", "source": "Zeitschrift für anorganische und allgemeine Chemie 628, 2171, 2002; COD 1531329"}, {"quantity": "a", "value": 13.67, "conditions": "at an unlisted temperature", "source": "Zeitschrift für anorganische und allgemeine Chemie 628, 2171, 2002; COD 1531329"}, {"quantity": "b", "value": 4.193, "conditions": "at an unlisted temperature", "source": "Zeitschrift für anorganische und allgemeine Chemie 628, 2171, 2002; COD 1531329"}, {"quantity": "c", "value": 8.139, "conditions": "at an unlisted temperature", "source": "Zeitschrift für anorganische und allgemeine Chemie 628, 2171, 2002; COD 1531329"}, {"quantity": "β", "value": 107.46, "conditions": "at an unlisted temperature", "source": "Zeitschrift für anorganische und allgemeine Chemie 628, 2171, 2002; COD 1531329"}], "calculated": {"the local density approximation": [{"method": "LDA", "program": "our DFT code", "values": {"volume": 11.76, "a": 13.382, "b": 4.149, "c": 8.01, "β": 107.76}, "minus_measured": {"volume": -0.6, "a": -0.288, "b": -0.044, "c": -0.129, "β": 0.3}, "volume_above_measured_percent": -4.8, "magnetic_order": "ferromagnetic, undecided", "vCPU_hours": 1.8, "longest_run": "Our DFT code, LDA single point (36 atoms, 240 k-points, spin-polarised): 89 s on 16 vCPUs (Intel Xeon)"}], "GGAs": [{"method": "AM05", "program": "VASP 6.6.1", "values": {"volume": 12.38, "a": 13.604, "b": 4.211, "c": 8.174, "β": 107.9}, "minus_measured": {"volume": 0.02, "a": -0.066, "b": 0.018, "c": 0.035, "β": 0.44}, "volume_above_measured_percent": 0.1, "magnetic_order": "ferromagnetic, undecided"}, {"method": "BLYP", "program": "our DFT code", "values": {"volume": 13.32, "a": 14.032, "b": 4.294, "c": 8.36, "β": 107.78}, "minus_measured": {"volume": 0.96, "a": 0.362, "b": 0.101, "c": 0.221, "β": 0.32}, "volume_above_measured_percent": 7.8, "magnetic_order": "ferromagnetic, undecided", "vCPU_hours": 1.5, "longest_run": "Our DFT code, BLYP single point with band energies (18 atoms, 432 k-points, bands at 282 k-points, spin-polarised): 75 s on 16 vCPUs (Intel Xeon)"}, {"method": "PBE", "program": "our DFT code", "values": {"volume": 12.86, "a": 13.806, "b": 4.256, "c": 8.276, "β": 107.88}, "minus_measured": {"volume": 0.5, "a": 0.136, "b": 0.063, "c": 0.137, "β": 0.42}, "volume_above_measured_percent": 4.0, "magnetic_order": "ferromagnetic, undecided", "vCPU_hours": 1.5, "longest_run": "Our DFT code, PBE single point with band energies (18 atoms, 432 k-points, bands at 282 k-points, spin-polarised): 63 s on 16 vCPUs (Intel Xeon)"}, {"method": "PBEsol", "program": "our DFT code", "notes": ["PBEsol puts Eu's filled 4f levels too high, which narrows the gap of a compound of divalent Eu or closes it, and its volume can be 10% too small."], "values": {"volume": 12.23, "a": 13.559, "b": 4.195, "c": 8.131, "β": 107.83}, "minus_measured": {"volume": -0.13, "a": -0.111, "b": 0.002, "c": -0.008, "β": 0.37}, "volume_above_measured_percent": -1.1, "magnetic_order": "ferromagnetic, undecided", "vCPU_hours": 1.3, "longest_run": "Our DFT code, PBEsol single point with band energies (18 atoms, 432 k-points, bands at 282 k-points, spin-polarised): 35 s on 16 vCPUs (AMD EPYC)"}, {"method": "revPBE", "program": "our DFT code", "values": {"volume": 13.27, "a": 13.949, "b": 4.299, "c": 8.376, "β": 107.96}, "minus_measured": {"volume": 0.91, "a": 0.279, "b": 0.106, "c": 0.237, "β": 0.5}, "volume_above_measured_percent": 7.4, "magnetic_order": "ferromagnetic, undecided", "vCPU_hours": 1.4, "longest_run": "Our DFT code, revPBE single point with band energies (18 atoms, 400 k-points, bands at 282 k-points, spin-polarised): 52 s on 16 vCPUs (AMD EPYC)"}, {"method": "RPBE", "program": "our DFT code", "values": {"volume": 13.43, "a": 13.999, "b": 4.316, "c": 8.414, "β": 107.99}, "minus_measured": {"volume": 1.07, "a": 0.329, "b": 0.123, "c": 0.275, "β": 0.53}, "volume_above_measured_percent": 8.7, "magnetic_order": "ferromagnetic, undecided", "vCPU_hours": 2.4, "longest_run": "Our DFT code, RPBE single point (72 atoms, 48 k-points, spin-polarised, light settings): 93 s on 16 vCPUs (Intel Xeon)"}], "GGAs with dispersion forces": [{"method": "BEEF-vdW", "program": "VASP 6.6.1", "values": {"volume": 13.23, "a": 13.963, "b": 4.29, "c": 8.356, "β": 107.86}, "minus_measured": {"volume": 0.87, "a": 0.293, "b": 0.097, "c": 0.217, "β": 0.4}, "volume_above_measured_percent": 7.1, "magnetic_order": "ferromagnetic, undecided"}, {"method": "optB86b-vdW", "program": "VASP 6.6.1", "values": {"volume": 12.48, "a": 13.654, "b": 4.222, "c": 8.187, "β": 107.84}, "minus_measured": {"volume": 0.12, "a": -0.016, "b": 0.029, "c": 0.048, "β": 0.38}, "volume_above_measured_percent": 1.0, "magnetic_order": "ferromagnetic, undecided"}, {"method": "optB88-vdW", "program": "VASP 6.6.1", "values": {"volume": 12.62, "a": 13.725, "b": 4.232, "c": 8.209, "β": 107.72}, "minus_measured": {"volume": 0.26, "a": 0.055, "b": 0.039, "c": 0.07, "β": 0.26}, "volume_above_measured_percent": 2.1, "magnetic_order": "ferromagnetic, undecided"}, {"method": "PBE+D3", "program": "our DFT code", "values": {"volume": 12.53, "a": 13.683, "b": 4.225, "c": 8.2, "β": 107.84}, "minus_measured": {"volume": 0.17, "a": 0.013, "b": 0.032, "c": 0.061, "β": 0.38}, "volume_above_measured_percent": 1.4, "magnetic_order": "ferromagnetic, undecided", "vCPU_hours": 1.4, "longest_run": "Our DFT code, PBE+D3 single point with band energies (18 atoms, 432 k-points, bands at 12 k-points, spin-polarised): 41 s on 16 vCPUs (Intel Xeon)"}, {"method": "rev-vdW-DF2", "program": "VASP 6.6.1", "values": {"volume": 12.51, "a": 13.672, "b": 4.224, "c": 8.194, "β": 107.87}, "minus_measured": {"volume": 0.15, "a": 0.002, "b": 0.031, "c": 0.055, "β": 0.41}, "volume_above_measured_percent": 1.2, "magnetic_order": "ferromagnetic, undecided"}, {"method": "revPBE+D3", "program": "our DFT code", "values": {"volume": 12.61, "a": 13.705, "b": 4.233, "c": 8.221, "β": 107.88}, "minus_measured": {"volume": 0.25, "a": 0.035, "b": 0.04, "c": 0.082, "β": 0.42}, "volume_above_measured_percent": 2.0, "magnetic_order": "ferromagnetic, undecided", "vCPU_hours": 1.5, "longest_run": "Our DFT code, revPBE+D3 relaxation (18 atoms, 200 k-points, spin-polarised, 7 steps): 46 s on 16 vCPUs (Intel Xeon)"}, {"method": "rVV10", "program": "VASP 6.6.1", "values": {"volume": 12.77, "a": 13.836, "b": 4.238, "c": 8.225, "β": 107.57}, "minus_measured": {"volume": 0.41, "a": 0.166, "b": 0.045, "c": 0.086, "β": 0.11}, "volume_above_measured_percent": 3.3, "magnetic_order": "ferromagnetic, undecided"}, {"method": "vdW-DF-cx", "program": "VASP 6.6.1", "values": {"volume": 12.36, "a": 13.599, "b": 4.211, "c": 8.16, "β": 107.83}, "minus_measured": {"volume": 0.0, "a": -0.071, "b": 0.018, "c": 0.021, "β": 0.37}, "volume_above_measured_percent": 0.0, "magnetic_order": "ferromagnetic, undecided"}, {"method": "vdW-DF2", "program": "VASP 6.6.1", "values": {"volume": 13.46, "a": 14.143, "b": 4.297, "c": 8.367, "β": 107.63}, "minus_measured": {"volume": 1.1, "a": 0.473, "b": 0.104, "c": 0.228, "β": 0.17}, "volume_above_measured_percent": 8.9, "magnetic_order": "ferromagnetic, undecided"}, {"method": "vdW-DF3-opt2", "program": "VASP 6.6.1", "values": {"volume": 12.43, "a": 13.643, "b": 4.216, "c": 8.17, "β": 107.78}, "minus_measured": {"volume": 0.07, "a": -0.027, "b": 0.023, "c": 0.031, "β": 0.32}, "volume_above_measured_percent": 0.5, "magnetic_order": "ferromagnetic, undecided"}], "meta-GGAs": [{"method": "LAK", "program": "VASP 6.6.1", "values": {"volume": 12.75, "a": 13.964, "b": 4.211, "c": 8.182, "β": 107.46}, "minus_measured": {"volume": 0.39, "a": 0.294, "b": 0.018, "c": 0.043, "β": 0.0}, "volume_above_measured_percent": 3.1, "magnetic_order": "ferromagnetic, undecided"}, {"method": "r²SCAN", "program": "our DFT code", "values": {"volume": 12.44, "a": 13.846, "b": 4.181, "c": 8.109, "β": 107.41}, "minus_measured": {"volume": 0.08, "a": 0.176, "b": -0.012, "c": -0.03, "β": -0.05}, "volume_above_measured_percent": 0.6, "magnetic_order": "ferromagnetic, undecided", "vCPU_hours": 2.1, "longest_run": "Our DFT code, r²SCAN single point with band energies (18 atoms, 432 k-points, bands at 30 k-points, spin-polarised): 67 s on 16 vCPUs (Intel Xeon)"}, {"method": "r²SCAN", "program": "VASP 6.6.1", "values": {"volume": 12.44, "a": 13.848, "b": 4.18, "c": 8.112, "β": 107.45}, "minus_measured": {"volume": 0.08, "a": 0.178, "b": -0.013, "c": -0.027, "β": -0.01}, "volume_above_measured_percent": 0.7, "magnetic_order": "ferromagnetic, undecided"}, {"method": "r²SCAN+D3", "program": "our DFT code", "values": {"volume": 12.31, "a": 13.795, "b": 4.168, "c": 8.078, "β": 107.4}, "minus_measured": {"volume": -0.05, "a": 0.125, "b": -0.025, "c": -0.061, "β": -0.06}, "volume_above_measured_percent": -0.4, "magnetic_order": "ferromagnetic, undecided", "vCPU_hours": 2.5, "longest_run": "Our DFT code, r²SCAN+D3 single point with band energies (18 atoms, 432 k-points, bands at 30 k-points, spin-polarised): 2.0 min on 16 vCPUs (Intel Xeon)"}, {"method": "r²SCAN+D4", "program": "our DFT code", "values": {"volume": 12.33, "a": 13.808, "b": 4.169, "c": 8.083, "β": 107.4}, "minus_measured": {"volume": -0.03, "a": 0.138, "b": -0.024, "c": -0.056, "β": -0.06}, "volume_above_measured_percent": -0.2, "magnetic_order": "ferromagnetic, undecided", "vCPU_hours": 2.4, "longest_run": "Our DFT code, r²SCAN+D4 single point with band energies (18 atoms, 432 k-points, bands at 283 k-points, spin-polarised): 2.3 min on 16 vCPUs (Intel Xeon)"}, {"method": "r²SCAN+rVV10", "program": "our DFT code", "values": {"volume": 12.27, "a": 13.777, "b": 4.165, "c": 8.07, "β": 107.4}, "minus_measured": {"volume": -0.09, "a": 0.107, "b": -0.028, "c": -0.069, "β": -0.06}, "volume_above_measured_percent": -0.7, "magnetic_order": "ferromagnetic, undecided", "vCPU_hours": 2.6, "longest_run": "Our DFT code, r²SCAN+rVV10 single point (36 atoms, 216 k-points, spin-polarised): 2.6 min on 16 vCPUs (Intel Xeon)"}], "hybrid functionals": [{"method": "B3LYP", "program": "our DFT code", "values": {"volume": 12.79, "a": 13.974, "b": 4.217, "c": 8.19, "β": 107.48}, "minus_measured": {"volume": 0.43, "a": 0.304, "b": 0.024, "c": 0.051, "β": 0.02}, "volume_above_measured_percent": 3.4, "magnetic_order": "ferromagnetic, undecided", "vCPU_hours": 65, "longest_run": "Our DFT code, B3LYP single point (36 atoms, 18 k-points, spin-polarised): 19 min on 32 vCPUs (Intel Xeon)"}, {"method": "HSE06", "program": "our DFT code", "values": {"volume": 12.42, "a": 13.831, "b": 4.179, "c": 8.11, "β": 107.44}, "minus_measured": {"volume": 0.06, "a": 0.161, "b": -0.014, "c": -0.029, "β": -0.02}, "volume_above_measured_percent": 0.5, "magnetic_order": "ferromagnetic, undecided", "vCPU_hours": 67, "longest_run": "Our DFT code, HSE06 single point (36 atoms, 18 k-points, spin-polarised): 27 min on 32 vCPUs (Intel Xeon)"}, {"method": "HSE06+D3", "program": "our DFT code", "values": {"volume": 12.09, "a": 13.693, "b": 4.147, "c": 8.033, "β": 107.42}, "minus_measured": {"volume": -0.27, "a": 0.023, "b": -0.046, "c": -0.106, "β": -0.04}, "volume_above_measured_percent": -2.2, "magnetic_order": "ferromagnetic, undecided", "vCPU_hours": 49, "longest_run": "Our DFT code, HSE06+D3 single point (36 atoms, 18 k-points, spin-polarised): 13 min on 32 vCPUs (AMD EPYC)"}, {"method": "HSEsol", "program": "our DFT code", "values": {"volume": 12.04, "a": 13.694, "b": 4.138, "c": 8.015, "β": 107.37}, "minus_measured": {"volume": -0.32, "a": 0.024, "b": -0.055, "c": -0.124, "β": -0.09}, "volume_above_measured_percent": -2.6, "magnetic_order": "ferromagnetic, undecided", "vCPU_hours": 296, "longest_run": "Our DFT code, HSEsol relaxation (36 atoms, 18 k-points, spin-polarised, 8 steps): 2.0 h on 32 vCPUs (Intel Xeon)"}, {"method": "PBE0", "program": "our DFT code", "values": {"volume": 12.41, "a": 13.82, "b": 4.178, "c": 8.11, "β": 107.45}, "minus_measured": {"volume": 0.05, "a": 0.15, "b": -0.015, "c": -0.029, "β": -0.01}, "volume_above_measured_percent": 0.4, "magnetic_order": "ferromagnetic, undecided", "vCPU_hours": 58, "longest_run": "Our DFT code, PBE0 single point (36 atoms, 18 k-points, spin-polarised): 15 min on 32 vCPUs (AMD EPYC)"}, {"method": "r²SCAN0", "program": "our DFT code", "values": {"volume": 12.24, "a": 13.752, "b": 4.162, "c": 8.066, "β": 107.41}, "minus_measured": {"volume": -0.12, "a": 0.082, "b": -0.031, "c": -0.073, "β": -0.05}, "volume_above_measured_percent": -1.0, "magnetic_order": "ferromagnetic, undecided", "vCPU_hours": 68, "longest_run": "Our DFT code, r²SCAN0 single point (36 atoms, 18 k-points, spin-polarised): 28 min on 32 vCPUs (Intel Xeon)"}, {"method": "r²SCANh", "program": "our DFT code", "values": {"volume": 12.33, "a": 13.802, "b": 4.17, "c": 8.081, "β": 107.38}, "minus_measured": {"volume": -0.03, "a": 0.132, "b": -0.023, "c": -0.058, "β": -0.08}, "volume_above_measured_percent": -0.3, "magnetic_order": "ferromagnetic, undecided", "vCPU_hours": 44, "longest_run": "Our DFT code, PBEsol+U search for the lowest filling of the orbitals (36 atoms, 8 k-points, spin-polarised, light settings): 11 min on 4 vCPUs (Intel Xeon)"}]}, "without_a_value": [{"methods": ["SCAN in VASP"], "why": "Our set-up doesn't run it."}, {"methods": ["revTPSS in VASP"], "why": "Our set-up doesn't run it."}, {"methods": ["MS2 in VASP"], "why": "Our set-up doesn't run it."}, {"methods": ["OFR2 in VASP"], "why": "Our set-up doesn't run it."}]}